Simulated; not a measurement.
{"formula": "LaNiO2", "space_group": "P4/mmm", "property": "magnetic order and moments", "units": {}, "notes": ["The starting structure is a calculated one from the Materials Project, with 4 atoms in the primitive cell.", "The ground states with a U are in r²SCAN+U (U = 2.4 eV on Ni) and PBE+U (U = 6.2 eV on Ni).", "Each ground state has the lowest of a few collinear magnetic orders, which needn't be the real crystal's.", "A method without structure_from relaxed the crystal itself. Its time sums all of its runs on this crystal, with any search of magnetic orders. A method with structure_from starts from that ground state, whose runs its time leaves out, and so does one with relaxed_again_from, which then relaxes the crystal by its own method. Runs on elements and free atoms, which many crystals share, are mostly left out too. Machines differ, so like runs' times can differ severalfold. K-points are counted before symmetry."], "notes_on_several_methods": [{"methods": ["LDA, among collinear orders", "BLYP, among collinear orders", "PBE, among collinear orders", "PBEsol, among collinear orders", "revPBE, among collinear orders", "RPBE, among collinear orders", "BEEF-vdW, among collinear orders", "optB86b-vdW, among collinear orders", "optB88-vdW, among collinear orders", "PBE+D3, among collinear orders", "revPBE+D3, among collinear orders", "rVV10, among collinear orders", "vdW-DF-cx, among collinear orders", "vdW-DF2, among collinear orders", "vdW-DF3-opt2, among collinear orders", "LAK, among collinear orders", "MS2, among collinear orders", "revTPSS, among collinear orders", "r²SCAN+D3, among collinear orders", "r²SCAN+D4, among collinear orders", "r²SCAN+rVV10, among collinear orders", "r²SCAN, among collinear orders"], "note": "The ground state's runs didn't search the filling of the open d or f shell, so a state of lower energy, perhaps with a gap, may have been missed."}], "measured": [{"quantity": "magnetic order", "value": "none", "conditions": "though G-type and stripe-type order aren't wholly excluded, down to 0.24 K, by nuclear magnetic resonance, on a powder", "source": "Zhao et al., arXiv:2104.11187, 2021"}], "calculated": {"the local density approximation": [{"method": "LDA, among collinear orders", "program": "our DFT code", "qualified_as": {"magnetic order": "undecided"}, "values": {"magnetic order": "antiferromagnetic"}, "vCPU_hours": 0.97, "longest_run": "Our DFT code, LDA relaxation (8 atoms, 10×10×10 k-mesh, spin-polarised, 5 steps): 76 s on 16 vCPUs (AMD EPYC)"}], "GGAs": [{"method": "BLYP, among collinear orders", "program": "our DFT code", "caution": "Some of these results are doubtful; see the notes after them.", "values": {"magnetic order": "antiferromagnetic"}, "vCPU_hours": 0.5, "longest_run": "Our DFT code, BLYP single point (8 atoms, 1,944 k-points, spin-polarised): 34 s on 4 vCPUs (Intel Xeon)", "notes_on_the_results": {"notes": ["By our own fit to the orders' energies, the couplings compete. So a non-collinear order, which this search leaves out, may be lower."]}}, {"method": "PBE, among collinear orders", "program": "our DFT code", "values": {"magnetic order": "antiferromagnetic"}, "vCPU_hours": 0.44, "longest_run": "Our DFT code, PBE single point with band energies (8 atoms, 800 k-points, bands at 213 k-points, spin-polarised): 35 s on 16 vCPUs (Intel Xeon)"}, {"method": "PBEsol, among collinear orders", "program": "our DFT code", "values": {"magnetic order": "antiferromagnetic"}, "vCPU_hours": 0.44, "longest_run": "Our DFT code, PBEsol relaxation (4 atoms, 686 k-points, spin-polarised, 6 steps): 22 s on 4 vCPUs (Intel Xeon)"}, {"method": "revPBE, among collinear orders", "program": "our DFT code", "values": {"magnetic order": "antiferromagnetic"}, "vCPU_hours": 0.84, "longest_run": "Our DFT code, revPBE single point with band energies (8 atoms, 1,944 k-points, bands at 641 k-points, spin-polarised): 40 s on 16 vCPUs (Intel Xeon)"}, {"method": "RPBE, among collinear orders", "program": "our DFT code", "values": {"magnetic order": "antiferromagnetic"}, "vCPU_hours": 0.75, "longest_run": "Our DFT code, RPBE single point with band energies (8 atoms, 1,944 k-points, bands at 194 k-points, spin-polarised): 43 s on 16 vCPUs (Intel Xeon)"}], "GGAs with dispersion forces": [{"method": "BEEF-vdW, among collinear orders", "program": "VASP 6.6.1", "values": {"magnetic order": "antiferromagnetic"}}, {"method": "optB86b-vdW, among collinear orders", "program": "VASP 6.6.1", "values": {"magnetic order": "antiferromagnetic"}}, {"method": "optB88-vdW, among collinear orders", "program": "VASP 6.6.1", "caution": "Some of these results are doubtful; see the notes after them.", "values": {"magnetic order": "antiferromagnetic"}, "notes_on_the_results": {"notes": ["The order that is lowest in the list has no final run to set against this one, so the pattern of the opposed spins is in doubt."]}}, {"method": "PBE+D3, among collinear orders", "program": "our DFT code", "values": {"magnetic order": "antiferromagnetic"}, "vCPU_hours": 0.84, "longest_run": "Our DFT code, PBE+D3 relaxation (4 atoms, 4,056 k-points, spin-polarised, 5 steps): 31 s on 16 vCPUs (Intel Xeon)"}, {"method": "revPBE+D3, among collinear orders", "program": "our DFT code", "values": {"magnetic order": "antiferromagnetic"}, "vCPU_hours": 0.54, "longest_run": "Our DFT code, revPBE+D3 relaxation (4 atoms, 686 k-points, spin-polarised, 9 steps): 29 s on 4 vCPUs (Intel Xeon)"}, {"method": "rVV10, among collinear orders", "program": "VASP 6.6.1", "values": {"magnetic order": "antiferromagnetic"}}, {"method": "vdW-DF-cx, among collinear orders", "program": "VASP 6.6.1", "values": {"magnetic order": "antiferromagnetic"}}, {"method": "vdW-DF2, among collinear orders", "program": "VASP 6.6.1", "values": {"magnetic order": "antiferromagnetic"}}, {"method": "vdW-DF3-opt2, among collinear orders", "program": "VASP 6.6.1", "caution": "Some of these results are doubtful; see the notes after them.", "values": {"magnetic order": "antiferromagnetic"}, "notes_on_the_results": {"notes": ["The order that is lowest in the list has no final run to set against this one, so the pattern of the opposed spins is in doubt."]}}], "meta-GGAs": [{"method": "LAK, among collinear orders", "program": "VASP 6.6.1", "values": {"magnetic order": "antiferromagnetic"}}, {"method": "MS2, among collinear orders", "program": "VASP 6.6.1", "notes": ["In our tests on magnetic metals, MS2's runs in VASP on one structure settled in states up to 0.17 eV per atom apart."], "values": {"magnetic order": "antiferromagnetic"}}, {"method": "revTPSS, among collinear orders", "program": "VASP 6.6.1", "values": {"magnetic order": "antiferromagnetic"}}, {"method": "r²SCAN+D3, among collinear orders", "program": "our DFT code", "notes": ["In our tests, without D3, r²SCAN made most magnetic metals' net moments too large, a few by over half. A weak moment can be several times too large, and even a large one may not be real."], "values": {"magnetic order": "antiferromagnetic"}, "vCPU_hours": 0.45, "longest_run": "Our DFT code, r²SCAN+D3 relaxation (4 atoms, 686 k-points, spin-polarised, 6 steps): 24 s on 4 vCPUs (Intel Xeon)"}, {"method": "r²SCAN+D4, among collinear orders", "program": "our DFT code", "notes": ["In our tests, without D4, r²SCAN made most magnetic metals' net moments too large, a few by over half. A weak moment can be several times too large, and even a large one may not be real."], "values": {"magnetic order": "antiferromagnetic"}, "vCPU_hours": 0.44, "longest_run": "Our DFT code, r²SCAN+D4 single point with band energies (8 atoms, 882 k-points, bands at 24 k-points, spin-polarised): 23 s on 4 vCPUs (Intel Xeon)"}, {"method": "r²SCAN+rVV10, among collinear orders", "program": "our DFT code", "notes": ["In our tests, without rVV10, r²SCAN made most magnetic metals' net moments too large, a few by over half. A weak moment can be several times too large, and even a large one may not be real."], "values": {"magnetic order": "antiferromagnetic"}, "vCPU_hours": 0.61, "longest_run": "Our DFT code, r²SCAN+rVV10 single point with band energies (8 atoms, 882 k-points, bands at 635 k-points, spin-polarised): 40 s on 16 vCPUs (Intel Xeon)"}, {"method": "r²SCAN, among collinear orders", "program": "our DFT code", "notes": ["In our tests r²SCAN made most magnetic metals' net moments too large, a few by over half. A weak moment can be several times too large, and even a large one may not be real."], "values": {"magnetic order": "antiferromagnetic"}, "vCPU_hours": 0.55, "H100_GPU_hours": 0.00098, "longest_run": "Our DFT code, r²SCAN single point (8 atoms, 882 k-points, spin-polarised): 38 s on 4 vCPUs (Intel Xeon)"}, {"method": "r²SCAN, among collinear orders", "program": "VASP 6.6.1", "notes": ["In our tests r²SCAN made most magnetic metals' net moments too large, a few by over half. A weak moment can be several times too large, and even a large one may not be real."], "values": {"magnetic order": "antiferromagnetic"}}], "functionals with a Hubbard U": [{"method": "PBE+U, among collinear orders", "program": "our DFT code", "values": {"magnetic order": "antiferromagnetic"}, "vCPU_hours": 0.65, "longest_run": "Our DFT code, PBE+U single point with band energies (8 atoms, 2,000 k-points, bands at 107 k-points, spin-polarised): 35 s on 16 vCPUs (AMD EPYC)"}, {"method": "r²SCAN+U, among collinear orders", "program": "our DFT code", "values": {"magnetic order": "antiferromagnetic"}, "vCPU_hours": 0.42, "longest_run": "Our DFT code, r²SCAN+U relaxation (8 atoms, 882 k-points, spin-polarised, 5 steps): 56 s on 4 vCPUs (Intel Xeon Platinum 8175M)"}], "hybrid functionals": [{"method": "B3LYP, among a few collinear orders from r²SCAN's search", "program": "our DFT code", "qualified_as": {"magnetic order": "undecided"}, "values": {"magnetic order": "antiferromagnetic"}, "vCPU_hours": 14, "H100_GPU_hours": 0.00098, "longest_run": "Our DFT code, B3LYP relaxation (4 atoms, 432 k-points, spin-polarised, 6 steps): 18 min on 16 vCPUs (Intel Xeon)"}, {"method": "HSE06+D3, among a few collinear orders from r²SCAN's search", "program": "our DFT code", "qualified_as": {"magnetic order": "undecided"}, "values": {"magnetic order": "antiferromagnetic"}, "vCPU_hours": 7.8, "longest_run": "Our DFT code, HSE06+D3 relaxation (8 atoms, 216 k-points, spin-polarised, 7 steps): 8.3 min on 16 vCPUs (AMD EPYC)"}, {"method": "HSE06, among a few collinear orders from r²SCAN's search", "program": "our DFT code", "qualified_as": {"magnetic order": "undecided"}, "values": {"magnetic order": "antiferromagnetic"}, "vCPU_hours": 9.3, "H100_GPU_hours": 0.00098, "longest_run": "Our DFT code, HSE06 single point (8 atoms, 216 k-points, spin-polarised): 11 min on 16 vCPUs (AMD EPYC)"}, {"method": "HSEsol, among a few collinear orders from r²SCAN's search", "program": "our DFT code", "qualified_as": {"magnetic order": "undecided"}, "values": {"magnetic order": "antiferromagnetic"}, "vCPU_hours": 8.5, "H100_GPU_hours": 0.00098, "longest_run": "Our DFT code, HSEsol relaxation (8 atoms, 216 k-points, spin-polarised, 7 steps): 13 min on 16 vCPUs (Intel Xeon)"}, {"method": "PBE0, among a few collinear orders from r²SCAN's search", "program": "our DFT code", "qualified_as": {"magnetic order": "undecided"}, "values": {"magnetic order": "antiferromagnetic"}, "vCPU_hours": 7.1, "H100_GPU_hours": 0.00098, "longest_run": "Our DFT code, PBE0 relaxation (4 atoms, 432 k-points, spin-polarised, 6 steps): 8.4 min on 16 vCPUs (Intel Xeon)"}, {"method": "r²SCAN0, among a few collinear orders from r²SCAN's search", "program": "our DFT code", "values": {"magnetic order": "antiferromagnetic"}, "vCPU_hours": 14, "H100_GPU_hours": 0.00098, "longest_run": "Our DFT code, r²SCAN0 relaxation (8 atoms, 216 k-points, spin-polarised, 5 steps): 14 min on 16 vCPUs (Intel Xeon)"}, {"method": "r²SCANh, among a few collinear orders from r²SCAN's search", "program": "our DFT code", "values": {"magnetic order": "ferrimagnetic"}, "vCPU_hours": 12, "H100_GPU_hours": 0.00098, "longest_run": "Our DFT code, r²SCANh relaxation (8 atoms, 216 k-points, spin-polarised, 6 steps): 14 min on 16 vCPUs (Intel Xeon)", "notes_on_the_results": {"notes": ["Its ground state is ferrimagnetic by opposed spins, unequal in size or number, on sites that are all alike in the starting structure."]}}]}, "without_a_value": [{"methods": ["OFR2 in VASP"], "why": "Our set-up doesn't run it."}, {"methods": ["SCAN in VASP"], "why": "Our set-up doesn't run it."}, {"methods": ["AM05 in VASP", "rev-vdW-DF2 in VASP"], "why": "It gave no result. The electrons settled in another state when the bands were calculated."}]}